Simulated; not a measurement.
{"formula": "CeFe4P12", "space_group": "Im-3", "property": "permittivity and refractive index", "units": {}, "notes": ["The starting structure is a calculated one from the Materials Project, with 17 atoms in the primitive cell.", "A method without structure_from relaxed the crystal itself. Its time sums all of its runs on this crystal, with any search of magnetic orders. A method with structure_from starts from that ground state, whose runs its time leaves out, and so does one with relaxed_again_from, which then relaxes the crystal by its own method. Runs on elements and free atoms, which many crystals share, are mostly left out too. Machines differ, so like runs' times can differ severalfold. K-points are counted before symmetry."], "measured": [{"quantity": "electronic permittivity", "value": 32, "conditions": "at room temperature, from a fit to infrared reflectance, on a single crystal", "source": "Dordevic et al., arXiv:cond-mat/9906056, 1999"}], "calculated": {"hybrid functionals": [{"method": "r²SCAN with independent particles and HSE06's gap", "program": "dft", "structure_from": "r²SCAN", "calculation": "an absorption spectrum", "notes": ["r²SCAN misplaces the f levels of Ce, so the transitions from or to them are unreliable."], "values": {"electronic permittivity": 17.4}, "minus_measured": {"electronic permittivity": -14.6}, "vCPU_hours": 0.52, "longest_run": "r²SCAN single point with independent-particle optics (17 atoms, 6×6×6 k-mesh, 83 empty bands): 3.9 min on 4 vCPUs (AMD EPYC)"}]}}